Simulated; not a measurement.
{"formula": "HfRh", "space_group": "Pm-3m", "property": "cell", "units": {"volume": "Å³ per atom", "a": "Å"}, "notes": ["The measured volume is a single paper's, mostly at room temperature, and other papers' can differ from it by 1 or 2%.", "A calculated cell leaves out zero-point and thermal expansion, unless its method names them.", "The starting structure is a measured one from the Crystallography Open Database, with 2 atoms in the primitive cell.", "Each ground state has the lowest of a few collinear magnetic orders, which needn't be the real crystal's.", "A method without structure_from relaxed the crystal itself. Its time sums all of its runs on this crystal, with any search of magnetic orders. A method with structure_from starts from that ground state, whose runs its time leaves out, and so does one with relaxed_again_from, which then relaxes the crystal by its own method. Runs on elements and free atoms, which many crystals share, are mostly left out too. Machines differ, so like runs' times can differ severalfold. K-points are counted before symmetry."], "measured": [{"quantity": "volume", "value": 16.8, "conditions": "at an unlisted temperature", "source": "Zeitschrift für Metallkunde 55, 704, 1964; COD 1522742"}, {"quantity": "a", "value": 3.227, "conditions": "at an unlisted temperature", "source": "Zeitschrift für Metallkunde 55, 704, 1964; COD 1522742"}], "calculated": {"learned potentials": [{"method": "MACE-MPA-0 (a learned potential that was trained on PBE), at its own relaxed structure and not DFT's", "program": "UPET 0.3.1; MACE 0.3.16; ASE 3.30", "calculation": "a look by learned potentials", "values": {"volume": 17.53}, "minus_measured": {"volume": 0.73}, "vCPU_hours": 0.33, "longest_run": "The learned potentials MACE-MPA-0, PET-MAD, PET-OMat and PET-OMATPES, relaxation in each (2 atoms): 31 s on 4 vCPUs (AMD EPYC)", "time_is_shared_with": ["PET-MAD", "PET-OMATPES", "PET-OMat"]}, {"method": "PET-MAD (a learned potential that was trained on r²SCAN), at its own relaxed structure and not DFT's", "program": "UPET 0.3.1; MACE 0.3.16; ASE 3.30", "calculation": "a look by learned potentials", "values": {"volume": 17.36}, "minus_measured": {"volume": 0.56}, "vCPU_hours": 0.33, "longest_run": "The learned potentials MACE-MPA-0, PET-MAD, PET-OMat and PET-OMATPES, relaxation in each (2 atoms): 31 s on 4 vCPUs (AMD EPYC)", "time_is_shared_with": ["PET-OMATPES", "PET-OMat", "MACE-MPA-0"]}, {"method": "PET-OMat (a learned potential that was trained on PBE), at its own relaxed structure and not DFT's", "program": "UPET 0.3.1; MACE 0.3.16; ASE 3.30", "calculation": "a look by learned potentials", "values": {"volume": 17.45}, "minus_measured": {"volume": 0.65}, "vCPU_hours": 0.33, "longest_run": "The learned potentials MACE-MPA-0, PET-MAD, PET-OMat and PET-OMATPES, relaxation in each (2 atoms): 31 s on 4 vCPUs (AMD EPYC)", "time_is_shared_with": ["PET-MAD", "PET-OMATPES", "MACE-MPA-0"]}, {"method": "PET-OMATPES (a learned potential that was trained on r²SCAN), at its own relaxed structure and not DFT's", "program": "UPET 0.3.1; MACE 0.3.16; ASE 3.30", "calculation": "a look by learned potentials", "values": {"volume": 17.14}, "minus_measured": {"volume": 0.34}, "vCPU_hours": 0.33, "longest_run": "The learned potentials MACE-MPA-0, PET-MAD, PET-OMat and PET-OMATPES, relaxation in each (2 atoms): 31 s on 4 vCPUs (AMD EPYC)", "time_is_shared_with": ["PET-MAD", "PET-OMat", "MACE-MPA-0"]}], "the local density approximation": [{"method": "LDA", "program": "our DFT code", "values": {"volume": 16.44, "a": 3.204}, "minus_measured": {"volume": -0.36, "a": -0.023}, "volume_above_measured_percent": -2.1, "magnetic_order": "none", "vCPU_hours": 0.1, "longest_run": "Our DFT code, LDA single point (4 atoms, 1,024 k-points, spin-polarised, light settings): 18 s on 4 vCPUs (AMD EPYC)"}], "GGAs": [{"method": "AM05", "program": "VASP 6.6.1", "values": {"volume": 16.79, "a": 3.226}, "minus_measured": {"volume": -0.01, "a": -0.001}, "volume_above_measured_percent": -0.1, "magnetic_order": "none"}, {"method": "BLYP", "program": "our DFT code", "values": {"volume": 18.22, "a": 3.315}, "minus_measured": {"volume": 1.42, "a": 0.088}, "volume_above_measured_percent": 8.4, "magnetic_order": "none", "vCPU_hours": 0.09, "longest_run": "Our DFT code, BLYP single point (4 atoms, 1,024 k-points, spin-polarised, light settings): 18 s on 4 vCPUs (AMD EPYC)"}, {"method": "PBE", "program": "VASP 6.6.1", "values": {"volume": 17.49, "a": 3.271}, "minus_measured": {"volume": 0.69, "a": 0.044}, "volume_above_measured_percent": 4.1, "magnetic_order": "none"}, {"method": "PBE", "program": "our DFT code", "values": {"volume": 17.55, "a": 3.274}, "minus_measured": {"volume": 0.75, "a": 0.047}, "volume_above_measured_percent": 4.5, "magnetic_order": "none", "vCPU_hours": 0.093, "longest_run": "Our DFT code, PBE single point (4 atoms, 1,024 k-points, spin-polarised, light settings): 21 s on 4 vCPUs (AMD EPYC)"}, {"method": "PBEsol", "program": "our DFT code", "values": {"volume": 16.89, "a": 3.232}, "minus_measured": {"volume": 0.09, "a": 0.005}, "volume_above_measured_percent": 0.5, "magnetic_order": "none", "vCPU_hours": 0.096, "longest_run": "Our DFT code, PBEsol single point (4 atoms, 1,024 k-points, spin-polarised, light settings): 19 s on 4 vCPUs (AMD EPYC)"}, {"method": "PBEsol", "program": "VASP 6.6.1", "values": {"volume": 16.84, "a": 3.229}, "minus_measured": {"volume": 0.04, "a": 0.002}, "volume_above_measured_percent": 0.2, "magnetic_order": "none"}, {"method": "revPBE", "program": "our DFT code", "values": {"volume": 17.82, "a": 3.291}, "minus_measured": {"volume": 1.02, "a": 0.064}, "volume_above_measured_percent": 6.0, "magnetic_order": "none", "vCPU_hours": 0.084, "longest_run": "Our DFT code, revPBE single point (4 atoms, 1,024 k-points, spin-polarised, light settings): 18 s on 4 vCPUs (AMD EPYC)"}, {"method": "RPBE", "program": "our DFT code", "values": {"volume": 17.92, "a": 3.297}, "minus_measured": {"volume": 1.12, "a": 0.07}, "volume_above_measured_percent": 6.7, "magnetic_order": "none", "vCPU_hours": 0.11, "longest_run": "Our DFT code, RPBE single point (4 atoms, 1,024 k-points, spin-polarised, light settings): 20 s on 4 vCPUs (AMD EPYC)"}], "GGAs with dispersion forces": [{"method": "BEEF-vdW", "program": "VASP 6.6.1", "values": {"volume": 17.62, "a": 3.278}, "minus_measured": {"volume": 0.82, "a": 0.051}, "volume_above_measured_percent": 4.8, "magnetic_order": "none"}, {"method": "optB86b-vdW", "program": "VASP 6.6.1", "values": {"volume": 17.08, "a": 3.245}, "minus_measured": {"volume": 0.28, "a": 0.018}, "volume_above_measured_percent": 1.7, "magnetic_order": "none"}, {"method": "optB88-vdW", "program": "VASP 6.6.1", "values": {"volume": 17.34, "a": 3.261}, "minus_measured": {"volume": 0.54, "a": 0.034}, "volume_above_measured_percent": 3.2, "magnetic_order": "none"}, {"method": "PBE+D3", "program": "our DFT code", "values": {"volume": 17.04, "a": 3.242}, "minus_measured": {"volume": 0.24, "a": 0.015}, "volume_above_measured_percent": 1.4, "magnetic_order": "none", "vCPU_hours": 0.098, "longest_run": "Our DFT code, PBE+D3 single point (4 atoms, 1,024 k-points, spin-polarised, light settings): 20 s on 4 vCPUs (AMD EPYC)"}, {"method": "rev-vdW-DF2", "program": "VASP 6.6.1", "values": {"volume": 17.13, "a": 3.248}, "minus_measured": {"volume": 0.33, "a": 0.021}, "volume_above_measured_percent": 1.9, "magnetic_order": "none"}, {"method": "revPBE+D3", "program": "our DFT code", "values": {"volume": 16.86, "a": 3.231}, "minus_measured": {"volume": 0.06, "a": 0.004}, "volume_above_measured_percent": 0.4, "magnetic_order": "none", "vCPU_hours": 0.12, "longest_run": "Our DFT code, revPBE+D3 single point (4 atoms, 1,024 k-points, spin-polarised, light settings): 28 s on 4 vCPUs (Intel Xeon)"}, {"method": "rVV10", "program": "VASP 6.6.1", "values": {"volume": 17.82, "a": 3.291}, "minus_measured": {"volume": 1.02, "a": 0.064}, "volume_above_measured_percent": 6.1, "magnetic_order": "none"}, {"method": "vdW-DF-cx", "program": "VASP 6.6.1", "values": {"volume": 16.88, "a": 3.232}, "minus_measured": {"volume": 0.08, "a": 0.005}, "volume_above_measured_percent": 0.5, "magnetic_order": "none"}, {"method": "vdW-DF2", "program": "VASP 6.6.1", "values": {"volume": 18.62, "a": 3.339}, "minus_measured": {"volume": 1.82, "a": 0.112}, "volume_above_measured_percent": 10.8, "magnetic_order": "none"}, {"method": "vdW-DF3-opt2", "program": "VASP 6.6.1", "values": {"volume": 17.07, "a": 3.244}, "minus_measured": {"volume": 0.27, "a": 0.017}, "volume_above_measured_percent": 1.6, "magnetic_order": "none"}], "meta-GGAs": [{"method": "LAK", "program": "VASP 6.6.1", "values": {"volume": 17.88, "a": 3.295}, "minus_measured": {"volume": 1.08, "a": 0.068}, "volume_above_measured_percent": 6.4, "magnetic_order": "none"}, {"method": "MS2", "program": "VASP 6.6.1", "values": {"volume": 16.84, "a": 3.229}, "minus_measured": {"volume": 0.04, "a": 0.002}, "volume_above_measured_percent": 0.2, "magnetic_order": "none"}, {"method": "OFR2", "program": "VASP 6.6.1", "values": {"volume": 16.93, "a": 3.235}, "minus_measured": {"volume": 0.13, "a": 0.008}, "volume_above_measured_percent": 0.8, "magnetic_order": "none"}, {"method": "revTPSS", "program": "VASP 6.6.1", "values": {"volume": 16.88, "a": 3.232}, "minus_measured": {"volume": 0.08, "a": 0.005}, "volume_above_measured_percent": 0.5, "magnetic_order": "none"}, {"method": "r²SCAN", "program": "our DFT code", "values": {"volume": 17.22, "a": 3.254}, "minus_measured": {"volume": 0.42, "a": 0.027}, "volume_above_measured_percent": 2.5, "magnetic_order": "none", "vCPU_hours": 0.093, "longest_run": "Our DFT code, r²SCAN single point (4 atoms, 1,024 k-points, spin-polarised, light settings): 24 s on 4 vCPUs (AMD EPYC)"}, {"method": "r²SCAN", "program": "VASP 6.6.1", "values": {"volume": 17.14, "a": 3.249}, "minus_measured": {"volume": 0.34, "a": 0.022}, "volume_above_measured_percent": 2.0, "magnetic_order": "none"}, {"method": "r²SCAN", "program": "ABINIT 10.8.3", "values": {"volume": 17.17, "a": 3.251}, "minus_measured": {"volume": 0.37, "a": 0.024}, "volume_above_measured_percent": 2.2, "magnetic_order": "none"}, {"method": "r²SCAN+D3", "program": "our DFT code", "values": {"volume": 17.0, "a": 3.24}, "minus_measured": {"volume": 0.2, "a": 0.013}, "volume_above_measured_percent": 1.2, "magnetic_order": "none", "vCPU_hours": 0.12, "longest_run": "Our DFT code, r²SCAN+D3 single point (4 atoms, 1,024 k-points, spin-polarised, light settings): 33 s on 4 vCPUs (AMD EPYC)"}, {"method": "r²SCAN+D4", "program": "our DFT code", "values": {"volume": 17.12, "a": 3.247}, "minus_measured": {"volume": 0.32, "a": 0.02}, "volume_above_measured_percent": 1.9, "magnetic_order": "none", "vCPU_hours": 0.12, "longest_run": "Our DFT code, r²SCAN+D4 single point (4 atoms, 1,024 k-points, spin-polarised, light settings): 32 s on 4 vCPUs (Intel Xeon)"}, {"method": "r²SCAN+rVV10", "program": "our DFT code", "values": {"volume": 17.04, "a": 3.242}, "minus_measured": {"volume": 0.24, "a": 0.015}, "volume_above_measured_percent": 1.4, "magnetic_order": "none", "vCPU_hours": 0.093, "longest_run": "Our DFT code, r²SCAN+rVV10 single point (4 atoms, 1,024 k-points, spin-polarised, light settings): 15 s on 4 vCPUs (AMD EPYC)"}, {"method": "SCAN", "program": "VASP 6.6.1", "values": {"volume": 16.84, "a": 3.229}, "minus_measured": {"volume": 0.04, "a": 0.002}, "volume_above_measured_percent": 0.2, "magnetic_order": "none"}], "hybrid functionals": [{"method": "B3LYP", "program": "our DFT code", "values": {"volume": 17.8, "a": 3.29}, "minus_measured": {"volume": 1.0, "a": 0.063}, "volume_above_measured_percent": 6.0, "magnetic_order": "ferromagnetic", "vCPU_hours": 4.2, "longest_run": "Our DFT code, B3LYP relaxation (2 atoms, 1,372 k-points, spin-polarised, 5 steps): 5.9 min on 16 vCPUs (AMD EPYC)"}, {"method": "HSE06", "program": "our DFT code", "values": {"volume": 17.26, "a": 3.256}, "minus_measured": {"volume": 0.46, "a": 0.029}, "volume_above_measured_percent": 2.7, "magnetic_order": "ferromagnetic", "vCPU_hours": 2.9, "longest_run": "Our DFT code, HSE06 relaxation (2 atoms, 1,372 k-points, spin-polarised, 4 steps): 4.1 min on 16 vCPUs (AMD EPYC)"}, {"method": "HSE06", "program": "VASP 6.6.1", "values": {"volume": 17.07, "a": 3.244}, "minus_measured": {"volume": 0.27, "a": 0.017}, "volume_above_measured_percent": 1.6, "magnetic_order": "none"}, {"method": "HSE06+D3", "program": "our DFT code", "values": {"volume": 16.59, "a": 3.213}, "minus_measured": {"volume": -0.21, "a": -0.014}, "volume_above_measured_percent": -1.3, "magnetic_order": "ferromagnetic", "vCPU_hours": 3.9, "longest_run": "Our DFT code, HSE06+D3 relaxation (2 atoms, 1,372 k-points, spin-polarised, 5 steps): 7.5 min on 16 vCPUs (Intel Xeon)"}, {"method": "HSEsol", "program": "our DFT code", "values": {"volume": 16.85, "a": 3.23}, "minus_measured": {"volume": 0.05, "a": 0.003}, "volume_above_measured_percent": 0.3, "magnetic_order": "ferromagnetic", "vCPU_hours": 3.3, "longest_run": "Our DFT code, HSEsol relaxation (2 atoms, 1,372 k-points, spin-polarised, 5 steps): 5.3 min on 16 vCPUs (AMD EPYC)"}, {"method": "PBE0", "program": "our DFT code", "values": {"volume": 17.29, "a": 3.258}, "minus_measured": {"volume": 0.49, "a": 0.031}, "volume_above_measured_percent": 2.9, "magnetic_order": "ferromagnetic", "vCPU_hours": 4.8, "longest_run": "Our DFT code, PBE0 relaxation (2 atoms, 1,372 k-points, spin-polarised, 4 steps): 11 min on 16 vCPUs (AMD EPYC)"}, {"method": "r²SCAN0", "program": "our DFT code", "values": {"volume": 17.41, "a": 3.266}, "minus_measured": {"volume": 0.61, "a": 0.039}, "volume_above_measured_percent": 3.6, "magnetic_order": "ferromagnetic", "vCPU_hours": 3.4, "longest_run": "Our DFT code, r²SCAN0 relaxation (2 atoms, 1,372 k-points, spin-polarised, 5 steps): 6.8 min on 16 vCPUs (AMD EPYC)"}, {"method": "r²SCANh", "program": "our DFT code", "values": {"volume": 17.19, "a": 3.252}, "minus_measured": {"volume": 0.39, "a": 0.025}, "volume_above_measured_percent": 2.3, "magnetic_order": "ferromagnetic", "vCPU_hours": 3.8, "longest_run": "Our DFT code, r²SCANh relaxation (2 atoms, 1,372 k-points, spin-polarised, 4 steps): 6.1 min on 16 vCPUs (AMD EPYC)"}]}, "without_a_value": [{"methods": ["r²SCAN-L in VASP"], "why": "It gave no result. The electrons settled in another state when the bands were calculated."}]}